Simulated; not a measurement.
{"formula": "Zn2GeO4", "space_group": "R-3", "property": "cell", "units": {"volume": "Å³ per atom", "a": "Å", "c": "Å"}, "notes": ["The measured volume is a single paper's, mostly at room temperature, and other papers' can differ from it by 1 or 2%.", "A calculated cell leaves out zero-point and thermal expansion, unless its method names them.", "The starting structure is a measured one from the Crystallography Open Database, with 42 atoms in the primitive cell.", "A method without structure_from relaxed the crystal itself. Its time sums all of its runs on this crystal, with any search of magnetic orders. A method with structure_from starts from that ground state, whose runs its time leaves out, and so does one with relaxed_again_from, which then relaxes the crystal by its own method. Runs on elements and free atoms, which many crystals share, are mostly left out too. Machines differ, so like runs' times can differ severalfold. K-points are counted before symmetry."], "measured": [{"quantity": "volume", "value": 13.41, "conditions": "at an unlisted temperature", "source": "Soviet Physics Crystallography 15, 387, 1970; COD 9014631"}, {"quantity": "a", "value": 14.27, "conditions": "at an unlisted temperature", "source": "Soviet Physics Crystallography 15, 387, 1970; COD 9014631"}, {"quantity": "c", "value": 9.581, "conditions": "at an unlisted temperature", "source": "Soviet Physics Crystallography 15, 387, 1970; COD 9014631"}], "calculated": {"the local density approximation": [{"method": "LDA", "program": "our DFT code", "values": {"volume": 12.8, "a": 14.081, "c": 9.394}, "minus_measured": {"volume": -0.61, "a": -0.189, "c": -0.187}, "volume_above_measured_percent": -4.5, "vCPU_hours": 0.4, "longest_run": "Our DFT code, LDA relaxation (42 atoms, 3×3×3 k-mesh, 5 steps): 22 s on 16 vCPUs (Intel Xeon)"}], "GGAs": [{"method": "AM05", "program": "VASP 6.6.1", "values": {"volume": 13.37, "a": 14.292, "c": 9.526}, "minus_measured": {"volume": -0.04, "a": 0.022, "c": -0.055}, "volume_above_measured_percent": -0.3}, {"method": "BLYP", "program": "our DFT code", "values": {"volume": 14.25, "a": 14.584, "c": 9.744}, "minus_measured": {"volume": 0.84, "a": 0.314, "c": 0.163}, "volume_above_measured_percent": 6.2, "vCPU_hours": 0.34, "longest_run": "Our DFT code, BLYP single point (42 atoms, 4×4×4 k-mesh): 16 s on 16 vCPUs (AMD EPYC)"}, {"method": "PBE", "program": "VASP 6.6.1", "values": {"volume": 13.87, "a": 14.458, "c": 9.65}, "minus_measured": {"volume": 0.46, "a": 0.188, "c": 0.069}, "volume_above_measured_percent": 3.4}, {"method": "PBE", "program": "our DFT code", "values": {"volume": 13.86, "a": 14.454, "c": 9.65}, "minus_measured": {"volume": 0.45, "a": 0.184, "c": 0.069}, "volume_above_measured_percent": 3.3, "vCPU_hours": 0.37, "longest_run": "Our DFT code, PBE single point with band energies (42 atoms, 3×3×3 k-mesh, bands at 47 k-points): 22 s on 16 vCPUs (AMD EPYC)"}, {"method": "PBEsol", "program": "our DFT code", "values": {"volume": 13.3, "a": 14.261, "c": 9.512}, "minus_measured": {"volume": -0.11, "a": -0.009, "c": -0.069}, "volume_above_measured_percent": -0.8, "vCPU_hours": 0.43, "longest_run": "Our DFT code, PBEsol single point (42 atoms, 80 k-points): 20 s on 16 vCPUs (Intel Xeon)"}, {"method": "PBEsol", "program": "VASP 6.6.1", "values": {"volume": 13.29, "a": 14.258, "c": 9.508}, "minus_measured": {"volume": -0.12, "a": -0.012, "c": -0.073}, "volume_above_measured_percent": -0.9}, {"method": "revPBE", "program": "our DFT code", "values": {"volume": 14.2, "a": 14.573, "c": 9.729}, "minus_measured": {"volume": 0.79, "a": 0.303, "c": 0.148}, "volume_above_measured_percent": 5.9, "vCPU_hours": 0.4, "longest_run": "Our DFT code, revPBE relaxation (42 atoms, 3×3×3 k-mesh, 5 steps): 23 s on 16 vCPUs (Intel Xeon)"}, {"method": "RPBE", "program": "our DFT code", "values": {"volume": 14.33, "a": 14.614, "c": 9.76}, "minus_measured": {"volume": 0.92, "a": 0.344, "c": 0.179}, "volume_above_measured_percent": 6.8, "vCPU_hours": 0.39, "longest_run": "Our DFT code, RPBE relaxation (42 atoms, 3×3×3 k-mesh, 5 steps): 25 s on 16 vCPUs (Intel Xeon)"}], "GGAs with dispersion forces": [{"method": "BEEF-vdW", "program": "VASP 6.6.1", "values": {"volume": 14.02, "a": 14.502, "c": 9.699}, "minus_measured": {"volume": 0.61, "a": 0.232, "c": 0.118}, "volume_above_measured_percent": 4.5}, {"method": "optB86b-vdW", "program": "VASP 6.6.1", "values": {"volume": 13.5, "a": 14.322, "c": 9.575}, "minus_measured": {"volume": 0.09, "a": 0.052, "c": -0.006}, "volume_above_measured_percent": 0.7}, {"method": "optB88-vdW", "program": "VASP 6.6.1", "values": {"volume": 13.64, "a": 14.37, "c": 9.611}, "minus_measured": {"volume": 0.23, "a": 0.1, "c": 0.03}, "volume_above_measured_percent": 1.7}, {"method": "PBE+D3", "program": "our DFT code", "values": {"volume": 13.59, "a": 14.353, "c": 9.599}, "minus_measured": {"volume": 0.18, "a": 0.083, "c": 0.018}, "volume_above_measured_percent": 1.3, "vCPU_hours": 0.43, "longest_run": "Our DFT code, PBE+D3 single point (42 atoms, 3×3×3 k-mesh, spin-polarised): 21 s on 16 vCPUs (Intel Xeon)"}, {"method": "rev-vdW-DF2", "program": "VASP 6.6.1", "values": {"volume": 13.55, "a": 14.341, "c": 9.587}, "minus_measured": {"volume": 0.14, "a": 0.071, "c": 0.006}, "volume_above_measured_percent": 1.1}, {"method": "revPBE+D3", "program": "our DFT code", "values": {"volume": 13.65, "a": 14.37, "c": 9.617}, "minus_measured": {"volume": 0.24, "a": 0.1, "c": 0.036}, "volume_above_measured_percent": 1.8, "vCPU_hours": 0.53, "longest_run": "Our DFT code, revPBE+D3 single point with band energies (42 atoms, 3×3×3 k-mesh, bands at 47 k-points): 58 s on 16 vCPUs (Intel Xeon)"}, {"method": "rVV10", "program": "VASP 6.6.1", "values": {"volume": 13.92, "a": 14.466, "c": 9.68}, "minus_measured": {"volume": 0.51, "a": 0.196, "c": 0.099}, "volume_above_measured_percent": 3.8}, {"method": "vdW-DF-cx", "program": "VASP 6.6.1", "values": {"volume": 13.37, "a": 14.279, "c": 9.539}, "minus_measured": {"volume": -0.04, "a": 0.009, "c": -0.042}, "volume_above_measured_percent": -0.3}, {"method": "vdW-DF2", "program": "VASP 6.6.1", "values": {"volume": 14.52, "a": 14.667, "c": 9.823}, "minus_measured": {"volume": 1.11, "a": 0.397, "c": 0.242}, "volume_above_measured_percent": 8.3}, {"method": "vdW-DF3-opt2", "program": "VASP 6.6.1", "values": {"volume": 13.49, "a": 14.319, "c": 9.571}, "minus_measured": {"volume": 0.08, "a": 0.049, "c": -0.01}, "volume_above_measured_percent": 0.6}], "meta-GGAs": [{"method": "LAK", "program": "VASP 6.6.1", "values": {"volume": 13.7, "a": 14.383, "c": 9.633}, "minus_measured": {"volume": 0.29, "a": 0.113, "c": 0.052}, "volume_above_measured_percent": 2.1}, {"method": "MS2", "program": "VASP 6.6.1", "values": {"volume": 13.3, "a": 14.259, "c": 9.516}, "minus_measured": {"volume": -0.11, "a": -0.011, "c": -0.065}, "volume_above_measured_percent": -0.8}, {"method": "revTPSS", "program": "VASP 6.6.1", "values": {"volume": 13.65, "a": 14.387, "c": 9.596}, "minus_measured": {"volume": 0.24, "a": 0.117, "c": 0.015}, "volume_above_measured_percent": 1.8}, {"method": "r²SCAN", "program": "our DFT code", "values": {"volume": 13.28, "a": 14.249, "c": 9.516}, "minus_measured": {"volume": -0.13, "a": -0.021, "c": -0.065}, "volume_above_measured_percent": -1.0, "vCPU_hours": 0.42, "longest_run": "Our DFT code, r²SCAN single point with band energies (42 atoms, 3×3×3 k-mesh, bands at 47 k-points): 23 s on 16 vCPUs (AMD EPYC)"}, {"method": "r²SCAN", "program": "VASP 6.6.1", "values": {"volume": 13.34, "a": 14.273, "c": 9.529}, "minus_measured": {"volume": -0.07, "a": 0.003, "c": -0.052}, "volume_above_measured_percent": -0.5}, {"method": "r²SCAN", "program": "ABINIT 10.8.3", "values": {"volume": 13.33, "a": 14.269, "c": 9.527}, "minus_measured": {"volume": -0.08, "a": -0.001, "c": -0.054}, "volume_above_measured_percent": -0.6}, {"method": "r²SCAN+D3", "program": "our DFT code", "values": {"volume": 13.17, "a": 14.204, "c": 9.496}, "minus_measured": {"volume": -0.24, "a": -0.066, "c": -0.085}, "volume_above_measured_percent": -1.8, "vCPU_hours": 0.58, "longest_run": "Our DFT code, r²SCAN+D3 single point with band energies (42 atoms, 3×3×3 k-mesh, bands at 47 k-points): 38 s on 16 vCPUs (AMD EPYC)"}, {"method": "r²SCAN+D4", "program": "our DFT code", "values": {"volume": 13.17, "a": 14.206, "c": 9.497}, "minus_measured": {"volume": -0.24, "a": -0.064, "c": -0.084}, "volume_above_measured_percent": -1.8, "vCPU_hours": 0.44, "longest_run": "Our DFT code, r²SCAN+D4 single point with band energies (42 atoms, 3×3×3 k-mesh, bands at 47 k-points): 25 s on 16 vCPUs (Intel Xeon)"}, {"method": "r²SCAN+rVV10", "program": "our DFT code", "values": {"volume": 13.15, "a": 14.199, "c": 9.493}, "minus_measured": {"volume": -0.26, "a": -0.071, "c": -0.088}, "volume_above_measured_percent": -1.9, "vCPU_hours": 0.69, "longest_run": "Our DFT code, r²SCAN+rVV10 single point with band energies (42 atoms, 3×3×3 k-mesh, bands at 47 k-points): 40 s on 16 vCPUs (AMD EPYC)"}, {"method": "SCAN", "program": "VASP 6.6.1", "values": {"volume": 13.26, "a": 14.243, "c": 9.509}, "minus_measured": {"volume": -0.15, "a": -0.027, "c": -0.072}, "volume_above_measured_percent": -1.1}], "hybrid functionals": [{"method": "B3LYP", "program": "our DFT code", "values": {"volume": 13.74, "a": 14.407, "c": 9.629}, "minus_measured": {"volume": 0.33, "a": 0.137, "c": 0.048}, "volume_above_measured_percent": 2.4, "vCPU_hours": 2.4, "longest_run": "Our DFT code, B3LYP relaxation (42 atoms, 3×3×3 k-mesh, 6 steps): 3.1 min on 32 vCPUs (Intel Xeon)"}, {"method": "HSE06", "program": "our DFT code", "values": {"volume": 13.42, "a": 14.299, "c": 9.552}, "minus_measured": {"volume": 0.01, "a": 0.029, "c": -0.029}, "volume_above_measured_percent": 0.1, "vCPU_hours": 1.6, "H100_GPU_hours": 0.00086, "longest_run": "Our DFT code, HSE06 relaxation (42 atoms, 3×3×3 k-mesh, 5 steps): 95 s on 32 vCPUs (AMD EPYC)"}, {"method": "HSE06", "program": "VASP 6.6.1", "values": {"volume": 13.44, "a": 14.314, "c": 9.542}, "minus_measured": {"volume": 0.03, "a": 0.044, "c": -0.039}, "volume_above_measured_percent": 0.2}, {"method": "HSE06+D3", "program": "our DFT code", "values": {"volume": 13.17, "a": 14.196, "c": 9.505}, "minus_measured": {"volume": -0.24, "a": -0.074, "c": -0.076}, "volume_above_measured_percent": -1.8, "vCPU_hours": 1.6, "longest_run": "Our DFT code, HSE06+D3 relaxation (42 atoms, 3×3×3 k-mesh, 5 steps): 62 s on 32 vCPUs (AMD EPYC)"}, {"method": "HSEsol", "program": "our DFT code", "values": {"volume": 13.03, "a": 14.162, "c": 9.454}, "minus_measured": {"volume": -0.38, "a": -0.108, "c": -0.127}, "volume_above_measured_percent": -2.8, "vCPU_hours": 6.4, "longest_run": "Our DFT code, HSEsol relaxation (42 atoms, 3×3×3 k-mesh, 4 steps): 9.8 min on 32 vCPUs (Intel Xeon)"}, {"method": "PBE0", "program": "our DFT code", "values": {"volume": 13.4, "a": 14.291, "c": 9.545}, "minus_measured": {"volume": -0.01, "a": 0.021, "c": -0.036}, "volume_above_measured_percent": -0.1, "vCPU_hours": 1.4, "longest_run": "Our DFT code, PBE0 relaxation (42 atoms, 3×3×3 k-mesh, 4 steps): 71 s on 32 vCPUs (AMD EPYC)"}, {"method": "r²SCAN0", "program": "our DFT code", "values": {"volume": 13.09, "a": 14.179, "c": 9.472}, "minus_measured": {"volume": -0.32, "a": -0.091, "c": -0.109}, "volume_above_measured_percent": -2.4, "vCPU_hours": 1.7, "longest_run": "Our DFT code, r²SCAN0 single point (42 atoms, 3×3×3 k-mesh): 99 s on 16 vCPUs (Intel Xeon)"}, {"method": "r²SCANh", "program": "our DFT code", "values": {"volume": 13.19, "a": 14.218, "c": 9.497}, "minus_measured": {"volume": -0.22, "a": -0.052, "c": -0.084}, "volume_above_measured_percent": -1.6, "vCPU_hours": 2.3, "longest_run": "Our DFT code, r²SCANh relaxation (42 atoms, 3×3×3 k-mesh, 4 steps): 3.0 min on 32 vCPUs (Intel Xeon)"}]}, "without_a_value": [{"methods": ["r²SCAN-L in VASP"], "why": "Our set-up doesn't run it."}, {"methods": ["OFR2 in VASP"], "why": "Our set-up doesn't run it."}]}